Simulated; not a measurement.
{"formula": "Nb5Si3", "space_group": "I4/mcm", "property": "formation and cohesive energy", "units": {"formation energy": "eV per atom", "cohesive energy": "eV per atom"}, "notes": ["A measured enthalpy of formation is usually for about 298 K, and from the elements in their standard states. It includes zero-point motion and the heat that the compound and its elements take up from 0 K, which a calculated formation energy leaves out.", "The measured volume is a single paper's, mostly at room temperature, and other papers' can differ from it by 1 or 2%.", "The starting structure is a measured one from the Crystallography Open Database, with 16 atoms in the primitive cell.", "A method without structure_from relaxed the crystal itself. Its time sums all of its runs on this crystal, with any search of magnetic orders. A method with structure_from starts from that ground state, whose runs its time leaves out, and so does one with relaxed_again_from, which then relaxes the crystal by its own method. Runs on elements and free atoms, which many crystals share, are mostly left out too. Machines differ, so like runs' times can differ severalfold. K-points are counted before symmetry."], "measured": [{"quantity": "enthalpy of formation", "value": -0.669, "conditions": "give or take 0.025, at 298 K, taken here to be of the form with space group I4/mcm", "source": "quoted by Papadimitriou, thesis, 2015"}, {"quantity": "cohesive energy", "value": 7.1, "conditions": "as an enthalpy, which we made from the first enthalpy of formation above and the elements' measured enthalpies of atomisation at 298 K", "source": "for the elements, McBride et al., NASA Glenn Coefficients for Calculating Thermodynamic Properties of Individual Species, 2002; Cox et al., CODATA Key Values for Thermodynamics, 1989", "remark": "Vibrations, and the free atoms' spin–orbit coupling, usually put such a value below the cohesive energy that is calculated without them, most of all with light or with heavy elements."}], "calculated": {"learned potentials": [{"method": "MACE-MPA-0 (a learned potential that was trained on PBE), at its own relaxed structure and not DFT's", "program": "UPET 0.3.1; MACE 0.3.16; ASE 3.30", "values": {"formation energy": -0.698}, "minus_measured": {"formation energy": -0.029}, "vCPU_hours": 0.26, "longest_run": "The learned potentials MACE-MPA-0, PET-MAD, PET-OMat and PET-OMATPES, relaxation in each (16 atoms): 38 s on 4 vCPUs (AMD EPYC)", "time_is_shared_with": ["PET-MAD", "PET-OMATPES", "PET-OMat"]}, {"method": "PET-MAD (a learned potential that was trained on r²SCAN), at its own relaxed structure and not DFT's", "program": "UPET 0.3.1; MACE 0.3.16; ASE 3.30", "values": {"formation energy": -0.745}, "minus_measured": {"formation energy": -0.076}, "vCPU_hours": 0.26, "longest_run": "The learned potentials MACE-MPA-0, PET-MAD, PET-OMat and PET-OMATPES, relaxation in each (16 atoms): 38 s on 4 vCPUs (AMD EPYC)", "time_is_shared_with": ["PET-OMATPES", "PET-OMat", "MACE-MPA-0"]}, {"method": "PET-OMat (a learned potential that was trained on PBE), at its own relaxed structure and not DFT's", "program": "UPET 0.3.1; MACE 0.3.16; ASE 3.30", "values": {"formation energy": -0.67}, "minus_measured": {"formation energy": -0.001}, "vCPU_hours": 0.26, "longest_run": "The learned potentials MACE-MPA-0, PET-MAD, PET-OMat and PET-OMATPES, relaxation in each (16 atoms): 38 s on 4 vCPUs (AMD EPYC)", "time_is_shared_with": ["PET-MAD", "PET-OMATPES", "MACE-MPA-0"]}, {"method": "PET-OMATPES (a learned potential that was trained on r²SCAN), at its own relaxed structure and not DFT's", "program": "UPET 0.3.1; MACE 0.3.16; ASE 3.30", "values": {"formation energy": -0.711}, "minus_measured": {"formation energy": -0.042}, "vCPU_hours": 0.26, "longest_run": "The learned potentials MACE-MPA-0, PET-MAD, PET-OMat and PET-OMATPES, relaxation in each (16 atoms): 38 s on 4 vCPUs (AMD EPYC)", "time_is_shared_with": ["PET-MAD", "PET-OMat", "MACE-MPA-0"]}], "the local density approximation": [{"method": "LDA", "program": "our DFT code", "notes": ["Its PAW files were made for PBE, and in tests two programs' LDA formation energies typically differed by 0.01 eV per atom, and by 0.02 in oxides."], "values": {"formation energy": -0.717}, "minus_measured": {"formation energy": -0.048}, "volume_above_measured_percent": -3.0, "vCPU_hours": 0.23, "longest_run": "Our DFT code, LDA relaxation (16 atoms, 144 k-points, 6 steps): 47 s on 4 vCPUs (Intel Xeon)"}], "GGAs": [{"method": "AM05", "program": "VASP 6.6.1", "values": {"formation energy": -0.768}, "minus_measured": {"formation energy": -0.099}, "volume_above_measured_percent": -1.7}, {"method": "BLYP", "program": "our DFT code", "values": {"formation energy": -0.478}, "minus_measured": {"formation energy": 0.191}, "volume_above_measured_percent": 5.2, "vCPU_hours": 0.25, "longest_run": "Our DFT code, BLYP single point (16 atoms, 392 k-points): 54 s on 4 vCPUs (Intel Xeon)"}, {"method": "PBE", "program": "VASP 6.6.1", "values": {"formation energy": -0.689}, "minus_measured": {"formation energy": -0.02}, "volume_above_measured_percent": 1.3}, {"method": "PBE", "program": "our DFT code", "values": {"formation energy": -0.687}, "minus_measured": {"formation energy": -0.018}, "volume_above_measured_percent": 1.3, "vCPU_hours": 0.24, "longest_run": "Our DFT code, PBE relaxation (16 atoms, 144 k-points, 5 steps): 43 s on 4 vCPUs (Intel Xeon)"}, {"method": "PBEsol", "program": "our DFT code", "values": {"formation energy": -0.734}, "minus_measured": {"formation energy": -0.065}, "volume_above_measured_percent": -1.3, "vCPU_hours": 0.27, "longest_run": "Our DFT code, PBEsol single point (16 atoms, 432 k-points): 60 s on 4 vCPUs (Intel Xeon)"}, {"method": "PBEsol", "program": "VASP 6.6.1", "values": {"formation energy": -0.736}, "minus_measured": {"formation energy": -0.067}, "volume_above_measured_percent": -1.2}, {"method": "revPBE", "program": "our DFT code", "values": {"formation energy": -0.677}, "minus_measured": {"formation energy": -0.008}, "volume_above_measured_percent": 2.3, "vCPU_hours": 0.25, "longest_run": "Our DFT code, revPBE relaxation (16 atoms, 144 k-points, 6 steps): 46 s on 4 vCPUs (Intel Xeon)"}, {"method": "RPBE", "program": "our DFT code", "values": {"formation energy": -0.673}, "minus_measured": {"formation energy": -0.004}, "volume_above_measured_percent": 2.8, "vCPU_hours": 0.25, "longest_run": "Our DFT code, RPBE relaxation (16 atoms, 144 k-points, 6 steps): 47 s on 4 vCPUs (Intel Xeon)"}], "GGAs with dispersion forces": [{"method": "BEEF-vdW", "program": "VASP 6.6.1", "values": {"formation energy": -0.686}, "minus_measured": {"formation energy": -0.017}, "volume_above_measured_percent": 1.2}, {"method": "optB86b-vdW", "program": "VASP 6.6.1", "values": {"formation energy": -0.669}, "minus_measured": {"formation energy": 0.0}, "volume_above_measured_percent": 0.2}, {"method": "optB88-vdW", "program": "VASP 6.6.1", "values": {"formation energy": -0.595}, "minus_measured": {"formation energy": 0.074}, "volume_above_measured_percent": 1.6}, {"method": "PBE+D3", "program": "our DFT code", "values": {"formation energy": -0.751}, "minus_measured": {"formation energy": -0.082}, "volume_above_measured_percent": -2.1, "vCPU_hours": 0.24, "longest_run": "Our DFT code, PBE+D3 relaxation (16 atoms, 144 k-points, 6 steps): 48 s on 4 vCPUs (Intel Xeon)"}, {"method": "rev-vdW-DF2", "program": "VASP 6.6.1", "values": {"formation energy": -0.665}, "minus_measured": {"formation energy": 0.004}, "volume_above_measured_percent": 0.3}, {"method": "revPBE+D3", "program": "our DFT code", "values": {"formation energy": -0.803}, "minus_measured": {"formation energy": -0.134}, "volume_above_measured_percent": -4.0, "vCPU_hours": 0.24, "longest_run": "Our DFT code, revPBE+D3 relaxation (16 atoms, 144 k-points, 6 steps): 46 s on 4 vCPUs (Intel Xeon)"}, {"method": "rVV10", "program": "VASP 6.6.1", "values": {"formation energy": -0.609}, "minus_measured": {"formation energy": 0.06}, "volume_above_measured_percent": 2.6}, {"method": "vdW-DF-cx", "program": "VASP 6.6.1", "values": {"formation energy": -0.701}, "minus_measured": {"formation energy": -0.032}, "volume_above_measured_percent": -0.6}, {"method": "vdW-DF2", "program": "VASP 6.6.1", "values": {"formation energy": -0.434}, "minus_measured": {"formation energy": 0.235}, "volume_above_measured_percent": 6.4}, {"method": "vdW-DF3-opt2", "program": "VASP 6.6.1", "values": {"formation energy": -0.67}, "minus_measured": {"formation energy": -0.001}, "volume_above_measured_percent": 0.1}, {"method": "BEEF-vdW, with its ensemble's spread", "program": "VASP 6.6.1", "relaxed_again_from": "r²SCAN", "uncertainty_of_the_calculation": {"formation energy": 0.17}, "values": {"formation energy": -0.686}, "minus_measured": {"formation energy": -0.017}}], "meta-GGAs": [{"method": "LAK", "program": "VASP 6.6.1", "values": {"formation energy": -0.753}, "minus_measured": {"formation energy": -0.084}, "volume_above_measured_percent": 3.2}, {"method": "MS2", "program": "VASP 6.6.1", "values": {"formation energy": -0.644}, "minus_measured": {"formation energy": 0.025}, "volume_above_measured_percent": -0.4}, {"method": "OFR2", "program": "VASP 6.6.1", "notes": ["In our tests this functional took one or more elements, which it isn't run on, to energies that seem too low by over 0.1 eV per atom. A compound could do the same."], "values": {"formation energy": -0.691}, "minus_measured": {"formation energy": -0.022}, "volume_above_measured_percent": -0.5}, {"method": "revTPSS", "program": "VASP 6.6.1", "notes": ["In our tests this functional took one or more elements, which it isn't run on, to energies that seem too low by over 0.1 eV per atom. A compound could do the same."], "values": {"formation energy": -0.788}, "minus_measured": {"formation energy": -0.119}, "volume_above_measured_percent": -0.8}, {"method": "r²SCAN", "program": "our DFT code", "values": {"formation energy": -0.738, "cohesive energy": 6.51}, "minus_measured": {"formation energy": -0.069, "cohesive energy": -0.59}, "volume_above_measured_percent": 0.5, "vCPU_hours": 0.16, "longest_run": "Our DFT code, r²SCAN single point (16 atoms, 147 k-points, spin-polarised, light settings): 14 s on 4 vCPUs (AMD EPYC)"}, {"method": "r²SCAN", "program": "VASP 6.6.1", "values": {"formation energy": -0.738, "cohesive energy": 6.49}, "minus_measured": {"formation energy": -0.069, "cohesive energy": -0.61}, "volume_above_measured_percent": 0.5}, {"method": "r²SCAN", "program": "ABINIT 10.8.3", "values": {"formation energy": -0.737}, "minus_measured": {"formation energy": -0.068}, "volume_above_measured_percent": 0.3}, {"method": "r²SCAN+D3", "program": "our DFT code", "values": {"formation energy": -0.768}, "minus_measured": {"formation energy": -0.099}, "volume_above_measured_percent": -1.0, "vCPU_hours": 0.23, "longest_run": "Our DFT code, r²SCAN+D3 single point (16 atoms, 147 k-points, spin-polarised, light settings): 56 s on 4 vCPUs (Intel Xeon)"}, {"method": "r²SCAN+D4", "program": "our DFT code", "values": {"formation energy": -0.757}, "minus_measured": {"formation energy": -0.088}, "volume_above_measured_percent": -0.1, "vCPU_hours": 0.31, "longest_run": "Our DFT code, r²SCAN+D4 single point (16 atoms, 147 k-points, spin-polarised, light settings): 57 s on 4 vCPUs (Intel Xeon)"}, {"method": "r²SCAN+rVV10", "program": "our DFT code", "values": {"formation energy": -0.751, "cohesive energy": 6.79}, "minus_measured": {"formation energy": -0.082, "cohesive energy": -0.31}, "volume_above_measured_percent": -0.1, "vCPU_hours": 0.36, "longest_run": "Our DFT code, r²SCAN+rVV10 single point (16 atoms, 32 k-points, spin-polarised): 30 s on 4 vCPUs (Intel Xeon)"}, {"method": "r²SCAN-L", "program": "VASP 6.6.1", "notes": ["In our tests this functional took one or more elements, which it isn't run on, to energies that seem too low by over 0.1 eV per atom. A compound could do the same."], "values": {"formation energy": -0.656}, "minus_measured": {"formation energy": 0.013}, "volume_above_measured_percent": 0.5}, {"method": "SCAN", "program": "VASP 6.6.1", "values": {"formation energy": -0.707}, "minus_measured": {"formation energy": -0.038}, "volume_above_measured_percent": 0.1}], "hybrid functionals": [{"method": "B3LYP", "program": "our DFT code", "values": {"formation energy": -0.631}, "minus_measured": {"formation energy": 0.038}, "volume_above_measured_percent": 2.4, "vCPU_hours": 3.3, "longest_run": "Our DFT code, B3LYP relaxation (16 atoms, 75 k-points, 7 steps): 4.6 min on 16 vCPUs (AMD EPYC)"}, {"method": "HSE06", "program": "our DFT code", "values": {"formation energy": -0.822}, "minus_measured": {"formation energy": -0.153}, "volume_above_measured_percent": -0.8, "vCPU_hours": 3.6, "longest_run": "Our DFT code, HSE06 relaxation (16 atoms, 75 k-points, 6 steps): 7.5 min on 16 vCPUs (Intel Xeon)"}, {"method": "HSE06", "program": "VASP 6.6.1", "values": {"formation energy": -0.825}, "minus_measured": {"formation energy": -0.156}, "volume_above_measured_percent": -0.9}, {"method": "HSE06+D3", "program": "our DFT code", "values": {"formation energy": -0.898}, "minus_measured": {"formation energy": -0.229}, "volume_above_measured_percent": -4.9, "vCPU_hours": 5.4, "longest_run": "Our DFT code, HSE06+D3 relaxation (16 atoms, 75 k-points, 6 steps): 9.3 min on 16 vCPUs (Intel Xeon)"}, {"method": "HSEsol", "program": "our DFT code", "values": {"formation energy": -0.848}, "minus_measured": {"formation energy": -0.179}, "volume_above_measured_percent": -2.3, "vCPU_hours": 3.7, "longest_run": "Our DFT code, HSEsol relaxation (16 atoms, 75 k-points, 6 steps): 7.4 min on 16 vCPUs (Intel Xeon)"}, {"method": "PBE0", "program": "our DFT code", "values": {"formation energy": -0.853}, "minus_measured": {"formation energy": -0.184}, "volume_above_measured_percent": -0.8, "vCPU_hours": 7.1, "longest_run": "Our DFT code, PBE0 relaxation (16 atoms, 75 k-points, 6 steps): 12 min on 16 vCPUs (Intel Xeon)"}, {"method": "r²SCAN0", "program": "our DFT code", "values": {"formation energy": -0.892}, "minus_measured": {"formation energy": -0.223}, "volume_above_measured_percent": -1.2, "vCPU_hours": 3.0, "longest_run": "Our DFT code, r²SCAN0 relaxation (16 atoms, 75 k-points, 6 steps): 4.1 min on 16 vCPUs (AMD EPYC)"}, {"method": "r²SCANh", "program": "our DFT code", "values": {"formation energy": -0.801}, "minus_measured": {"formation energy": -0.132}, "volume_above_measured_percent": -0.2, "vCPU_hours": 2.9, "longest_run": "Our DFT code, r²SCANh single point (16 atoms, 75 k-points, spin-polarised): 3.8 min on 16 vCPUs (Intel Xeon)"}], "the RPA": [{"method": "RPA", "program": "VASP 6.6.1", "structure_from": "r²SCAN", "uncertainty_of_the_calculation": {"formation energy": 0.03, "cohesive energy": 0.17}, "notes": ["The RPA's orbitals, r²SCAN's and not PBEsol's, were chosen here partly because they matched measured energies and volumes slightly better, in tests that may have included this crystal."], "values": {"formation energy": -0.69, "cohesive energy": 6.71}, "minus_measured": {"formation energy": -0.02, "cohesive energy": -0.39}}]}, "without_a_value": [{"methods": ["AFQMC on cohesion, on r²SCAN in our DFT code"], "why": "Our set-up doesn't run it: As it's set up here, AFQMC walks closed shells at one k-point, so it takes only an insulator without moments, and this crystal isn't one."}, {"methods": ["diffusion Monte Carlo on cohesion, on r²SCAN in our DFT code"], "why": "Our set-up doesn't run it: As it's set up here, diffusion Monte Carlo takes only an insulator without moments, and this crystal isn't one."}]}